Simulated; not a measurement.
{"formula": "CoCl2", "space_group": "R-3m", "property": "cell", "units": {"volume": "Å³ per atom", "a": "Å", "c": "Å"}, "notes": ["The measured volume is a single paper's, mostly at room temperature, and other papers' can differ from it by 1 or 2%.", "A calculated cell leaves out zero-point and thermal expansion, unless its method names them.", "The starting structure is a measured one from the Crystallography Open Database, with 3 atoms in the primitive cell.", "The ground states with a U are in r²SCAN+U+rVV10 (U = 2.3 eV on Co) and PBE+U (U = 3.32 eV on Co).", "Each ground state has the lowest of a few collinear magnetic orders, which needn't be the real crystal's.", "A method without structure_from relaxed the crystal itself. Its time sums all of its runs on this crystal, with any search of magnetic orders. A method with structure_from starts from that ground state, whose runs its time leaves out, and so does one with relaxed_again_from, which then relaxes the crystal by its own method. Runs on elements and free atoms, which many crystals share, are mostly left out too. Machines differ, so like runs' times can differ severalfold. K-points are counted before symmetry."], "caution": "Some of these results are doubtful; see the notes after them.", "measured": [{"quantity": "volume", "value": 21.05, "conditions": "at an unlisted temperature", "source": "Zeitschrift für Kristallographie 88, 136, 1934; COD 1011293", "remark": "Cells that old were often given in kX units, and so may be 0.2% too short."}, {"quantity": "a", "value": 3.543, "conditions": "at an unlisted temperature", "source": "Zeitschrift für Kristallographie 88, 136, 1934; COD 1011293"}, {"quantity": "c", "value": 17.431, "conditions": "at an unlisted temperature", "source": "Zeitschrift für Kristallographie 88, 136, 1934; COD 1011293"}], "calculated": {"learned potentials": [{"method": "MACE-MPA-0 (a learned potential that was trained on PBE), at its own relaxed structure and not DFT's", "program": "UPET 0.3.1; MACE 0.3.16; ASE 3.30", "calculation": "a look by learned potentials", "notes": ["If its parts are held together only weakly, the volume can be far off, since the energy then changes little with the gaps between them and no potential has dispersion."], "values": {"volume": 23.93}, "minus_measured": {"volume": 2.88}, "vCPU_hours": 0.27, "longest_run": "The learned potentials MACE-MPA-0, PET-MAD, PET-OMat and PET-OMATPES, relaxation in each (24 atoms): 33 s on 4 vCPUs (AMD EPYC)", "time_is_shared_with": ["PET-OMATPES"]}, {"method": "PET-OMATPES (a learned potential that was trained on r²SCAN), at its own relaxed structure and not DFT's", "program": "UPET 0.3.1; MACE 0.3.16; ASE 3.30", "calculation": "a look by learned potentials", "notes": ["If its parts are held together only weakly, the volume can be far off, since the energy then changes little with the gaps between them and no potential has dispersion."], "values": {"volume": 21.8}, "minus_measured": {"volume": 0.75}, "vCPU_hours": 0.27, "longest_run": "The learned potentials MACE-MPA-0, PET-MAD, PET-OMat and PET-OMATPES, relaxation in each (24 atoms): 33 s on 4 vCPUs (AMD EPYC)", "time_is_shared_with": ["MACE-MPA-0"]}], "the local density approximation": [{"method": "LDA", "program": "our DFT code", "notes": ["The ground state's runs didn't search the filling of the open d or f shell, so a state of lower energy, perhaps with a gap, may have been missed."], "values": {"volume": 18.09, "a": 3.354, "c": 16.713}, "minus_measured": {"volume": -2.96, "a": -0.189, "c": -0.718}, "volume_above_measured_percent": -14.1, "magnetic_order": "antiferromagnetic", "vCPU_hours": 1.0, "longest_run": "Our DFT code, LDA relaxation (6 atoms, 1,024 k-points, spin-polarised, 7 steps): 98 s on 16 vCPUs (Intel Xeon)"}], "GGAs": [{"method": "AM05", "program": "VASP 6.6.1", "notes": ["The ground state's runs didn't search the filling of the open d or f shell, so a state of lower energy, perhaps with a gap, may have been missed."], "caution": "Some of these results are doubtful; see the notes after them.", "values": {"volume": 32.13}, "minus_measured": {"volume": 11.08}, "volume_above_measured_percent": 52.6, "magnetic_order": "ferromagnetic, undecided"}, {"method": "BLYP", "program": "our DFT code", "caution": "Some of these results are doubtful; see the notes after them.", "values": {"volume": 37.67}, "minus_measured": {"volume": 16.62}, "volume_above_measured_percent": 78.9, "magnetic_order": "ferromagnetic, undecided", "vCPU_hours": 1.0, "longest_run": "Our DFT code, BLYP relaxation (3 atoms, 256 k-points, spin-polarised, 28 steps): 98 s on 4 vCPUs (Intel Xeon)"}, {"method": "PBE", "program": "VASP 6.6.1", "values": {"volume": 24.25, "a": 3.554, "c": 19.955}, "minus_measured": {"volume": 3.2, "a": 0.011, "c": 2.524}, "volume_above_measured_percent": 15.2, "magnetic_order": "ferromagnetic, undecided"}, {"method": "PBE", "program": "our DFT code", "values": {"volume": 24.28, "a": 3.551, "c": 20.013}, "minus_measured": {"volume": 3.23, "a": 0.008, "c": 2.582}, "volume_above_measured_percent": 15.3, "magnetic_order": "antiferromagnetic, undecided", "vCPU_hours": 0.58, "longest_run": "Our DFT code, PBE relaxation (6 atoms, 289 k-points, spin-polarised, 6 steps): 85 s on 4 vCPUs (Intel Xeon)"}, {"method": "PBEsol", "program": "our DFT code", "values": {"volume": 20.54}, "minus_measured": {"volume": -0.51}, "volume_above_measured_percent": -2.5, "magnetic_order": "antiferromagnetic", "vCPU_hours": 4.9, "longest_run": "Our DFT code, PBEsol relaxation (12 atoms, 1,000 k-points, spin-polarised, 2 steps): 5.5 min on 16 vCPUs (Intel Xeon)", "notes_on_the_results": {"notes": ["Its relaxed structure has space group P2_1/m."]}}, {"method": "PBEsol", "program": "VASP 6.6.1", "values": {"volume": 20.41}, "minus_measured": {"volume": -0.64}, "volume_above_measured_percent": -3.1, "magnetic_order": "antiferromagnetic", "notes_on_the_results": {"notes": ["Its relaxed structure has space group P2_1/m."]}}, {"method": "revPBE", "program": "our DFT code", "caution": "Some of these results are doubtful; see the notes after them.", "values": {"volume": 29.63, "a": 3.612, "c": 23.604}, "minus_measured": {"volume": 8.58, "a": 0.069, "c": 6.173}, "volume_above_measured_percent": 40.7, "magnetic_order": "ferromagnetic, undecided", "vCPU_hours": 0.38, "longest_run": "Our DFT code, revPBE relaxation (3 atoms, 256 k-points, spin-polarised, 21 steps): 49 s on 4 vCPUs (Intel Xeon)"}, {"method": "RPBE", "program": "our DFT code", "caution": "Some of these results are doubtful; see the notes after them.", "values": {"volume": 27.3, "a": 3.631, "c": 21.521}, "minus_measured": {"volume": 6.25, "a": 0.088, "c": 4.09}, "volume_above_measured_percent": 29.7, "magnetic_order": "ferromagnetic, undecided", "vCPU_hours": 0.29, "longest_run": "Our DFT code, RPBE relaxation (3 atoms, 256 k-points, spin-polarised, 13 steps): 39 s on 4 vCPUs (Intel Xeon)"}], "GGAs with dispersion forces": [{"method": "BEEF-vdW", "program": "VASP 6.6.1", "values": {"volume": 22.68, "a": 3.608, "c": 18.113}, "minus_measured": {"volume": 1.63, "a": 0.065, "c": 0.682}, "volume_above_measured_percent": 7.7, "magnetic_order": "ferromagnetic, undecided"}, {"method": "optB86b-vdW", "program": "VASP 6.6.1", "values": {"volume": 20.04, "a": 3.485, "c": 17.147}, "minus_measured": {"volume": -1.01, "a": -0.058, "c": -0.284}, "volume_above_measured_percent": -4.8, "magnetic_order": "antiferromagnetic"}, {"method": "optB88-vdW", "program": "VASP 6.6.1", "values": {"volume": 20.45, "a": 3.525, "c": 17.102}, "minus_measured": {"volume": -0.6, "a": -0.018, "c": -0.329}, "volume_above_measured_percent": -2.9, "magnetic_order": "antiferromagnetic"}, {"method": "PBE+D3", "program": "our DFT code", "caution": "Some of these results are doubtful; see the notes after them.", "values": {"volume": 20.27, "a": 3.497, "c": 17.219}, "minus_measured": {"volume": -0.78, "a": -0.046, "c": -0.212}, "volume_above_measured_percent": -3.7, "magnetic_order": "antiferromagnetic", "vCPU_hours": 0.55, "longest_run": "Our DFT code, PBE+D3 relaxation (6 atoms, 392 k-points, spin-polarised, 6 steps): 89 s on 4 vCPUs (Intel Xeon)"}, {"method": "rev-vdW-DF2", "program": "VASP 6.6.1", "values": {"volume": 20.08, "a": 3.49, "c": 17.138}, "minus_measured": {"volume": -0.97, "a": -0.053, "c": -0.293}, "volume_above_measured_percent": -4.6, "magnetic_order": "antiferromagnetic"}, {"method": "revPBE+D3", "program": "our DFT code", "caution": "Some of these results are doubtful; see the notes after them.", "values": {"volume": 19.97, "a": 3.498, "c": 16.962}, "minus_measured": {"volume": -1.08, "a": -0.045, "c": -0.469}, "volume_above_measured_percent": -5.2, "magnetic_order": "antiferromagnetic", "vCPU_hours": 0.33, "longest_run": "Our DFT code, revPBE+D3 relaxation (6 atoms, 392 k-points, spin-polarised, 6 steps): 36 s on 4 vCPUs (Intel Xeon)"}, {"method": "rVV10", "program": "VASP 6.6.1", "values": {"volume": 20.69, "a": 3.56, "c": 16.969}, "minus_measured": {"volume": -0.36, "a": 0.017, "c": -0.462}, "volume_above_measured_percent": -1.7, "magnetic_order": "antiferromagnetic"}, {"method": "vdW-DF-cx", "program": "VASP 6.6.1", "notes": ["The ground state's runs didn't search the filling of the open d or f shell, so a state of lower energy, perhaps with a gap, may have been missed."], "values": {"volume": 19.88, "a": 3.454, "c": 17.315}, "minus_measured": {"volume": -1.17, "a": -0.089, "c": -0.116}, "volume_above_measured_percent": -5.6, "magnetic_order": "antiferromagnetic, undecided"}, {"method": "vdW-DF2", "program": "VASP 6.6.1", "values": {"volume": 22.6, "a": 3.667, "c": 17.467}, "minus_measured": {"volume": 1.55, "a": 0.124, "c": 0.036}, "volume_above_measured_percent": 7.3, "magnetic_order": "antiferromagnetic"}, {"method": "vdW-DF3-opt2", "program": "VASP 6.6.1", "values": {"volume": 19.78, "a": 3.476, "c": 17.02}, "minus_measured": {"volume": -1.27, "a": -0.067, "c": -0.411}, "volume_above_measured_percent": -6.0, "magnetic_order": "antiferromagnetic"}], "meta-GGAs": [{"method": "LAK", "program": "VASP 6.6.1", "values": {"volume": 21.66, "a": 3.615, "c": 17.225}, "minus_measured": {"volume": 0.61, "a": 0.072, "c": -0.206}, "volume_above_measured_percent": 2.9, "magnetic_order": "ferromagnetic, undecided"}, {"method": "MS2", "program": "VASP 6.6.1", "values": {"volume": 22.49, "a": 3.56, "c": 18.444}, "minus_measured": {"volume": 1.44, "a": 0.017, "c": 1.013}, "volume_above_measured_percent": 6.8, "magnetic_order": "ferromagnetic, undecided"}, {"method": "revTPSS", "program": "VASP 6.6.1", "caution": "Some of these results are doubtful; see the notes after them.", "values": {"volume": 25.86, "a": 3.545, "c": 21.382}, "minus_measured": {"volume": 4.81, "a": 0.002, "c": 3.951}, "volume_above_measured_percent": 22.8, "magnetic_order": "ferromagnetic, undecided"}, {"method": "r²SCAN", "program": "our DFT code", "values": {"volume": 21.71, "a": 3.548, "c": 17.922}, "minus_measured": {"volume": 0.66, "a": 0.005, "c": 0.491}, "volume_above_measured_percent": 3.1, "magnetic_order": "antiferromagnetic", "vCPU_hours": 0.43, "longest_run": "Our DFT code, r²SCAN relaxation (3 atoms, 196 k-points, spin-polarised, 11 steps): 36 s on 4 vCPUs (Intel Xeon)"}, {"method": "r²SCAN", "program": "VASP 6.6.1", "values": {"volume": 21.8, "a": 3.549, "c": 17.994}, "minus_measured": {"volume": 0.75, "a": 0.006, "c": 0.563}, "volume_above_measured_percent": 3.5, "magnetic_order": "ferromagnetic, undecided"}, {"method": "r²SCAN+D3", "program": "our DFT code", "caution": "Some of these results are doubtful; see the notes after them.", "values": {"volume": 20.59, "a": 3.529, "c": 17.187}, "minus_measured": {"volume": -0.46, "a": -0.014, "c": -0.244}, "volume_above_measured_percent": -2.2, "magnetic_order": "antiferromagnetic", "vCPU_hours": 0.46, "longest_run": "Our DFT code, r²SCAN+D3 relaxation (6 atoms, 392 k-points, spin-polarised, 7 steps): 54 s on 16 vCPUs (Intel Xeon)"}, {"method": "r²SCAN+D4", "program": "our DFT code", "values": {"volume": 20.82, "a": 3.534, "c": 17.321}, "minus_measured": {"volume": -0.23, "a": -0.009, "c": -0.11}, "volume_above_measured_percent": -1.1, "magnetic_order": "antiferromagnetic", "vCPU_hours": 0.37, "longest_run": "Our DFT code, r²SCAN+D4 relaxation (3 atoms, 196 k-points, spin-polarised, 11 steps): 46 s on 4 vCPUs (Intel Xeon)"}, {"method": "r²SCAN+rVV10", "program": "our DFT code", "values": {"volume": 20.47, "a": 3.525, "c": 17.125}, "minus_measured": {"volume": -0.58, "a": -0.018, "c": -0.306}, "volume_above_measured_percent": -2.8, "magnetic_order": "antiferromagnetic", "vCPU_hours": 0.6, "longest_run": "Our DFT code, r²SCAN+rVV10 relaxation (3 atoms, 196 k-points, spin-polarised, 11 steps): 67 s on 4 vCPUs (Intel Xeon)"}], "functionals with a Hubbard U": [{"method": "PBE+U", "program": "our DFT code", "values": {"volume": 25.26, "a": 3.611, "c": 20.13}, "minus_measured": {"volume": 4.21, "a": 0.068, "c": 2.699}, "volume_above_measured_percent": 20.0, "magnetic_order": "ferromagnetic, undecided", "vCPU_hours": 0.96, "longest_run": "Our DFT code, PBE+U relaxation (3 atoms, 196 k-points, spin-polarised, 26 steps): 2.0 min on 4 vCPUs (Intel Xeon)"}, {"method": "r²SCAN+U+rVV10", "program": "our DFT code", "values": {"volume": 20.88, "a": 3.555, "c": 17.177}, "minus_measured": {"volume": -0.17, "a": 0.012, "c": -0.254}, "volume_above_measured_percent": -0.8, "magnetic_order": "antiferromagnetic", "vCPU_hours": 0.57, "longest_run": "Our DFT code, r²SCAN+U+rVV10 relaxation (3 atoms, 196 k-points, spin-polarised, 2 steps): 45 s on 4 vCPUs (Intel Xeon)"}], "hybrid functionals": [{"method": "B3LYP", "program": "our DFT code", "caution": "Some of these results are doubtful; see the notes after them.", "values": {"volume": 31.55, "a": 3.645, "c": 24.679}, "minus_measured": {"volume": 10.5, "a": 0.102, "c": 7.248}, "volume_above_measured_percent": 49.8, "magnetic_order": "antiferromagnetic, undecided", "vCPU_hours": 8.2, "longest_run": "Our DFT code, B3LYP relaxation (3 atoms, 98 k-points, spin-polarised, 19 steps): 16 min on 16 vCPUs (Intel Xeon)"}, {"method": "HSE06", "program": "our DFT code", "values": {"volume": 24.46, "a": 3.583, "c": 19.804}, "minus_measured": {"volume": 3.41, "a": 0.04, "c": 2.373}, "volume_above_measured_percent": 16.2, "magnetic_order": "antiferromagnetic, undecided", "vCPU_hours": 5.2, "longest_run": "Our DFT code, HSE06 relaxation (3 atoms, 98 k-points, spin-polarised, 12 steps): 5.7 min on 16 vCPUs (Intel Xeon)"}, {"method": "HSE06+D3", "program": "our DFT code", "caution": "Some of these results are doubtful; see the notes after them.", "values": {"volume": 20.52, "a": 3.538, "c": 17.036}, "minus_measured": {"volume": -0.53, "a": -0.005, "c": -0.395}, "volume_above_measured_percent": -2.5, "magnetic_order": "antiferromagnetic, undecided", "vCPU_hours": 5.9, "longest_run": "Our DFT code, HSE06 single point with band energies (6 atoms, 100 k-points, bands at 4 k-points, spin-polarised): 11 min on 16 vCPUs (Intel Xeon)"}, {"method": "HSEsol", "program": "our DFT code", "values": {"volume": 22.02, "a": 3.525, "c": 18.421}, "minus_measured": {"volume": 0.97, "a": -0.018, "c": 0.99}, "volume_above_measured_percent": 4.6, "magnetic_order": "antiferromagnetic, undecided", "vCPU_hours": 2.7, "longest_run": "Our DFT code, HSEsol single point with band energies (6 atoms, 64 k-points, bands at 4 k-points, spin-polarised): 2.4 min on 16 vCPUs (Intel Xeon)"}, {"method": "PBE0", "program": "our DFT code", "values": {"volume": 24.43, "a": 3.581, "c": 19.801}, "minus_measured": {"volume": 3.38, "a": 0.038, "c": 2.37}, "volume_above_measured_percent": 16.0, "magnetic_order": "antiferromagnetic, undecided", "vCPU_hours": 4.8, "longest_run": "Our DFT code, PBE0 relaxation (3 atoms, 98 k-points, spin-polarised, 12 steps): 7.0 min on 16 vCPUs (Intel Xeon)"}, {"method": "r²SCAN0", "program": "our DFT code", "values": {"volume": 22.09, "a": 3.572, "c": 17.996}, "minus_measured": {"volume": 1.04, "a": 0.029, "c": 0.565}, "volume_above_measured_percent": 4.9, "magnetic_order": "antiferromagnetic, undecided", "vCPU_hours": 3.1, "longest_run": "Our DFT code, r²SCAN0 relaxation (6 atoms, 49 k-points, spin-polarised, 5 steps): 4.0 min on 16 vCPUs (Intel Xeon)"}, {"method": "r²SCANh", "program": "our DFT code", "values": {"volume": 21.89, "a": 3.56, "c": 17.953}, "minus_measured": {"volume": 0.84, "a": 0.017, "c": 0.522}, "volume_above_measured_percent": 4.0, "magnetic_order": "antiferromagnetic, undecided", "vCPU_hours": 1.5, "longest_run": "Our DFT code, r²SCANh relaxation (6 atoms, 49 k-points, spin-polarised, 4 steps): 76 s on 16 vCPUs (Intel Xeon)"}]}, "without_a_value": [{"methods": ["r²SCAN in ABINIT"], "why": "It gave no result. The electrons did not reach self-consistency."}, {"methods": ["SCAN in VASP"], "why": "Our set-up doesn't run it."}, {"methods": ["r²SCAN-L in VASP"], "why": "It gave no result. The electrons settled in another state when the bands were calculated."}, {"methods": ["OFR2 in VASP"], "why": "Our set-up doesn't run it."}], "notes_on_the_results": {"notes_on_several_methods": [{"methods": ["AM05", "BLYP", "revPBE", "RPBE", "revTPSS", "B3LYP"], "note": "Its relaxation moved far from the starting structure, so its bonding may differ from the real crystal's."}, {"methods": ["AM05", "BLYP", "revPBE", "RPBE", "revTPSS", "B3LYP"], "note": "Its layers, chains or molecules are all but unbound in this functional, so its volume probably depends on where the relaxation stopped."}, {"methods": ["PBE+D3", "revPBE+D3", "r²SCAN+D3", "HSE06+D3"], "note": "D3's coefficients change steeply with this crystal's size, which may have given it a false cell, energy, modulus or magnetic order."}]}}